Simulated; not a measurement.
{"formula": "LaNiC2", "space_group": "Amm2", "property": "magnetic order and moments", "units": {}, "notes": ["The starting structure is a calculated one from the Materials Project, with 4 atoms in the primitive cell.", "A method without structure_from relaxed the crystal itself. Its time sums all of its runs on this crystal, with any search of magnetic orders. A method with structure_from starts from that ground state, whose runs its time leaves out, and so does one with relaxed_again_from, which then relaxes the crystal by its own method. Runs on elements and free atoms, which many crystals share, are mostly left out too. Machines differ, so like runs' times can differ severalfold. K-points are counted before symmetry."], "measured": [{"quantity": "magnetic order", "value": "none", "conditions": "down to 0.04 K, from the magnetic penetration depth, on a single crystal", "source": "Landaeta et al., arXiv:1806.03818, 2018"}], "calculated": {"the local density approximation": [{"method": "LDA, among collinear orders", "program": "our DFT code", "values": {"magnetic order": "none"}, "vCPU_hours": 0.17, "longest_run": "Our DFT code, LDA relaxation (4 atoms, 4,212 k-points, 5 steps): 12 s on 16 vCPUs (AMD EPYC)"}], "GGAs": [{"method": "AM05, among collinear orders", "program": "VASP 6.6.1", "values": {"magnetic order": "none"}}, {"method": "BLYP, among collinear orders", "program": "our DFT code", "values": {"magnetic order": "none"}, "vCPU_hours": 0.16, "longest_run": "Our DFT code, BLYP relaxation (4 atoms, 640 k-points, 6 steps): 17 s on 4 vCPUs (AMD EPYC)"}, {"method": "PBE, among collinear orders", "program": "our DFT code", "values": {"magnetic order": "none"}, "vCPU_hours": 0.23, "longest_run": "Our DFT code, PBE relaxation (4 atoms, 4,032 k-points, 5 steps): 27 s on 16 vCPUs (Intel Xeon)"}, {"method": "PBEsol, among collinear orders", "program": "our DFT code", "values": {"magnetic order": "none"}, "vCPU_hours": 0.16, "longest_run": "Our DFT code, PBEsol relaxation (4 atoms, 4,032 k-points, 6 steps): 14 s on 16 vCPUs (AMD EPYC)"}, {"method": "revPBE, among collinear orders", "program": "our DFT code", "values": {"magnetic order": "none"}, "vCPU_hours": 0.18, "longest_run": "Our DFT code, revPBE relaxation (4 atoms, 640 k-points, 6 steps): 16 s on 4 vCPUs (AMD EPYC)"}, {"method": "RPBE, among collinear orders", "program": "our DFT code", "values": {"magnetic order": "none"}, "vCPU_hours": 0.18, "longest_run": "Our DFT code, RPBE relaxation (4 atoms, 640 k-points, 6 steps): 17 s on 4 vCPUs (AMD EPYC)"}], "GGAs with dispersion forces": [{"method": "BEEF-vdW, among collinear orders", "program": "VASP 6.6.1", "values": {"magnetic order": "none"}}, {"method": "optB86b-vdW, among collinear orders", "program": "VASP 6.6.1", "values": {"magnetic order": "none"}}, {"method": "optB88-vdW, among collinear orders", "program": "VASP 6.6.1", "values": {"magnetic order": "none"}}, {"method": "PBE+D3, among collinear orders", "program": "our DFT code", "values": {"magnetic order": "none"}, "vCPU_hours": 0.2, "longest_run": "Our DFT code, PBE+D3 relaxation (4 atoms, 640 k-points, 5 steps): 17 s on 4 vCPUs (AMD EPYC)"}, {"method": "rev-vdW-DF2, among collinear orders", "program": "VASP 6.6.1", "values": {"magnetic order": "none"}}, {"method": "revPBE+D3, among collinear orders", "program": "our DFT code", "values": {"magnetic order": "none"}, "vCPU_hours": 0.16, "longest_run": "Our DFT code, revPBE+D3 relaxation (4 atoms, 640 k-points, 6 steps): 16 s on 4 vCPUs (AMD EPYC)"}, {"method": "rVV10, among collinear orders", "program": "VASP 6.6.1", "values": {"magnetic order": "none"}}, {"method": "vdW-DF-cx, among collinear orders", "program": "VASP 6.6.1", "values": {"magnetic order": "none"}}, {"method": "vdW-DF2, among collinear orders", "program": "VASP 6.6.1", "values": {"magnetic order": "none"}}, {"method": "vdW-DF3-opt2, among collinear orders", "program": "VASP 6.6.1", "values": {"magnetic order": "none"}}], "meta-GGAs": [{"method": "LAK, among collinear orders", "program": "VASP 6.6.1", "values": {"magnetic order": "none"}}, {"method": "MS2, among collinear orders", "program": "VASP 6.6.1", "values": {"magnetic order": "none"}}, {"method": "revTPSS, among collinear orders", "program": "VASP 6.6.1", "values": {"magnetic order": "none"}}, {"method": "r²SCAN+D3, among collinear orders", "program": "our DFT code", "values": {"magnetic order": "none"}, "vCPU_hours": 0.24, "longest_run": "Our DFT code, r²SCAN+D3 relaxation (4 atoms, 4,032 k-points, 5 steps): 16 s on 16 vCPUs (AMD EPYC)"}, {"method": "r²SCAN+D4, among collinear orders", "program": "our DFT code", "values": {"magnetic order": "none"}, "vCPU_hours": 0.21, "longest_run": "Our DFT code, r²SCAN+D4 relaxation (4 atoms, 4,032 k-points, 4 steps): 18 s on 16 vCPUs (AMD EPYC)"}, {"method": "r²SCAN+rVV10, among collinear orders", "program": "our DFT code", "values": {"magnetic order": "none"}, "vCPU_hours": 0.23, "longest_run": "Our DFT code, r²SCAN+rVV10 relaxation (4 atoms, 4,032 k-points, 5 steps): 15 s on 16 vCPUs (AMD EPYC)"}, {"method": "r²SCAN, among collinear orders", "program": "our DFT code", "values": {"magnetic order": "none"}, "vCPU_hours": 0.25, "longest_run": "Our DFT code, r²SCAN single point (8 atoms, 288 k-points, spin-polarised, light settings): 18 s on 4 vCPUs (AMD EPYC)"}, {"method": "r²SCAN, among collinear orders", "program": "VASP 6.6.1", "values": {"magnetic order": "none"}}], "hybrid functionals": [{"method": "B3LYP, among a few collinear orders from r²SCAN's search", "program": "our DFT code", "values": {"magnetic order": "none"}, "vCPU_hours": 4.2, "longest_run": "Our DFT code, B3LYP relaxation (4 atoms, 384 k-points, 9 steps): 5.5 min on 16 vCPUs (AMD EPYC)"}, {"method": "HSE06+D3, among a few collinear orders from r²SCAN's search", "program": "our DFT code", "values": {"magnetic order": "none"}, "vCPU_hours": 2.9, "longest_run": "Our DFT code, HSE06+D3 relaxation (4 atoms, 384 k-points, 6 steps): 3.0 min on 16 vCPUs (AMD EPYC)"}, {"method": "HSE06, among a few collinear orders from r²SCAN's search", "program": "our DFT code", "values": {"magnetic order": "none"}, "vCPU_hours": 3.6, "longest_run": "Our DFT code, HSE06 single point (4 atoms, 384 k-points, spin-polarised): 4.4 min on 16 vCPUs (AMD EPYC)"}, {"method": "HSEsol, among a few collinear orders from r²SCAN's search", "program": "our DFT code", "values": {"magnetic order": "none"}, "vCPU_hours": 2.9, "longest_run": "Our DFT code, HSEsol relaxation (4 atoms, 384 k-points, 6 steps): 5.8 min on 16 vCPUs (Intel Xeon)"}, {"method": "PBE0, among a few collinear orders from r²SCAN's search", "program": "our DFT code", "values": {"magnetic order": "none"}, "vCPU_hours": 3.6, "longest_run": "Our DFT code, PBE0 single point (4 atoms, 384 k-points, spin-polarised): 4.9 min on 16 vCPUs (Intel Xeon)"}, {"method": "r²SCAN0, among a few collinear orders from r²SCAN's search", "program": "our DFT code", "values": {"magnetic order": "none"}, "vCPU_hours": 5.5, "longest_run": "Our DFT code, r²SCAN0 relaxation (4 atoms, 384 k-points, 6 steps): 8.9 min on 16 vCPUs (AMD EPYC)"}, {"method": "r²SCANh, among a few collinear orders from r²SCAN's search", "program": "our DFT code", "values": {"magnetic order": "none"}, "vCPU_hours": 3.3, "longest_run": "Our DFT code, r²SCANh relaxation (4 atoms, 384 k-points, 7 steps): 4.9 min on 16 vCPUs (AMD EPYC)"}]}, "without_a_value": [{"methods": ["SCAN in VASP"], "why": "Our set-up doesn't run it."}, {"methods": ["PBE+U in our DFT code"], "why": "Our set-up doesn't run it: PBE+U's Hubbard U and elements' energies were fitted to oxides, and don't hold in an alloy."}, {"methods": ["OFR2 in VASP"], "why": "Our set-up doesn't run it."}]}